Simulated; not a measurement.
{"formula": "Pt", "space_group": "Fm-3m", "property": "stiffness", "units": {"bulk modulus": "GPa", "isotropic shear modulus": "GPa", "isotropic Young's modulus": "GPa", "elastic constant C₁₁": "GPa", "elastic constant C₁₂": "GPa", "elastic constant C₄₄": "GPa"}, "notes": ["Crystals usually soften as they warm, so a modulus that is measured at room temperature tends to lie below the true one at 0 K.", "The starting structure is a measured one from the Crystallography Open Database, with 1 atom in the primitive cell.", "Each ground state has the lowest of a few collinear magnetic orders, which needn't be the real crystal's.", "A method without structure_from relaxed the crystal itself. Its time sums all of its runs on this crystal, with any search of magnetic orders. A method with structure_from starts from that ground state, whose runs its time leaves out, and so does one with relaxed_again_from, which then relaxes the crystal by its own method. Runs on elements and free atoms, which many crystals share, are mostly left out too. Machines differ, so like runs' times can differ severalfold. K-points are counted before symmetry."], "measured": [{"quantity": "bulk modulus", "value": 274.1, "conditions": "an isothermal modulus, at room temperature, by inelastic x-ray scattering, on a single crystal", "source": "Kamada et al., Comptes Rendus Géoscience, 2019"}, {"quantity": "isotropic shear modulus", "value": 63.7, "conditions": "a Voigt–Reuss–Hill average, at room temperature, by inelastic x-ray scattering, on a single crystal", "source": "Kamada et al., Comptes Rendus Géoscience, 2019"}, {"quantity": "isotropic Young's modulus", "value": 169, "conditions": "at room temperature, by mechanical resonance, on an undeformed specimen of 99.99% purity", "source": "Merker et al., 2001"}, {"quantity": "isotropic Poisson's ratio", "value": 0.38, "conditions": "at room temperature", "source": "quoted by Wikipedia"}, {"quantity": "elastic constant C₁₁", "value": 348.7, "conditions": "at room temperature, by inelastic x-ray scattering, on a single crystal", "source": "Kamada et al., Comptes Rendus Géoscience, 2019"}, {"quantity": "elastic constant C₁₂", "value": 245.8, "conditions": "at room temperature, by inelastic x-ray scattering, on a single crystal", "source": "Kamada et al., Comptes Rendus Géoscience, 2019"}, {"quantity": "elastic constant C₄₄", "value": 77, "conditions": "extrapolated to 0 K", "source": "quoted by Beckstein et al., arXiv:cond-mat/0008200, 2000"}], "calculated": {"learned potentials": [{"method": "PET-MAD, Reuss's bound at 300 K, on a structure that the potential relaxed and DFT didn't", "program": "the learned potential PET-MAD", "relaxed_again_from": "r²SCAN", "calculation": "quasi-harmonic phonons in a learned potential", "values": {"bulk modulus": 206}, "details": {"bulk modulus": "and 216.2 at 0 K without vibrations"}, "minus_measured": {"bulk modulus": -68}, "vCPU_hours": 0.053, "longest_run": "The learned potential PET-MAD, relaxation, and quasi-harmonic phonons in supercells (1-atom unit cell): 35 s on 4 vCPUs (AMD EPYC)"}, {"method": "PET-OMAD, Reuss's bound at 300 K, on a structure that the potential relaxed and DFT didn't", "program": "the learned potential PET-OMAD", "relaxed_again_from": "r²SCAN", "calculation": "quasi-harmonic phonons in a learned potential", "values": {"bulk modulus": 258}, "details": {"bulk modulus": "and 267.6 at 0 K without vibrations"}, "minus_measured": {"bulk modulus": -16}, "vCPU_hours": 0.039, "longest_run": "The learned potential PET-OMAD, relaxation, and quasi-harmonic phonons in supercells (1-atom unit cell): 25 s on 4 vCPUs (AMD EPYC)"}, {"method": "PET-OMat, Reuss's bound at 300 K, on a structure that the potential relaxed and DFT didn't", "program": "the learned potential PET-OMat", "relaxed_again_from": "r²SCAN", "calculation": "quasi-harmonic phonons in a learned potential", "values": {"bulk modulus": 225}, "details": {"bulk modulus": "and 228.8 at 0 K without vibrations"}, "minus_measured": {"bulk modulus": -49}, "vCPU_hours": 0.04, "longest_run": "The learned potential PET-OMat, relaxation, and quasi-harmonic phonons in supercells (1-atom unit cell): 26 s on 4 vCPUs (AMD EPYC)"}], "the local density approximation": [{"method": "LDA", "program": "our DFT code", "structure_from": "LDA", "calculation": "small strains", "values": {"bulk modulus": 308, "isotropic shear modulus": 66.6, "isotropic Young's modulus": 186, "isotropic Poisson's ratio": 0.399, "elastic constant C₁₁": 380, "elastic constant C₁₂": 272, "elastic constant C₄₄": 76.7}, "minus_measured": {"bulk modulus": 34, "isotropic shear modulus": 2.9, "isotropic Young's modulus": 17, "isotropic Poisson's ratio": 0.019, "elastic constant C₁₁": 31, "elastic constant C₁₂": 26, "elastic constant C₄₄": -0.3}, "vCPU_hours": 0.018, "longest_run": "Our DFT code, LDA relaxation in a fixed cell for the elastic constants (1 atom, 30×30×30 k-mesh, 1 step): 9 s on 4 vCPUs (AMD EPYC)"}], "GGAs": [{"method": "AM05", "program": "VASP 6.6.1", "structure_from": "AM05", "calculation": "small strains", "values": {"bulk modulus": 290, "isotropic shear modulus": 65.7, "isotropic Young's modulus": 183, "isotropic Poisson's ratio": 0.395, "elastic constant C₁₁": 360, "elastic constant C₁₂": 256, "elastic constant C₄₄": 76.6}, "minus_measured": {"bulk modulus": 16, "isotropic shear modulus": 2.0, "isotropic Young's modulus": 14, "isotropic Poisson's ratio": 0.015, "elastic constant C₁₁": 11, "elastic constant C₁₂": 10, "elastic constant C₄₄": -0.4}}, {"method": "BLYP", "program": "our DFT code", "structure_from": "BLYP", "calculation": "small strains", "values": {"bulk modulus": 199, "isotropic shear modulus": 30.2, "isotropic Young's modulus": 86.3, "isotropic Poisson's ratio": 0.428, "elastic constant C₁₁": 237, "elastic constant C₁₂": 180, "elastic constant C₄₄": 31.4}, "minus_measured": {"bulk modulus": -75, "isotropic shear modulus": -33.5, "isotropic Young's modulus": -82.7, "isotropic Poisson's ratio": 0.048, "elastic constant C₁₁": -112, "elastic constant C₁₂": -66, "elastic constant C₄₄": -45.6}, "vCPU_hours": 0.018, "longest_run": "Our DFT code, BLYP relaxation in a fixed cell for the elastic constants (1 atom, 28×28×28 k-mesh, 1 step): 10 s on 4 vCPUs (Intel Xeon)"}, {"method": "PBE", "program": "our DFT code", "structure_from": "PBE", "calculation": "small strains", "values": {"bulk modulus": 249, "isotropic shear modulus": 51.4, "isotropic Young's modulus": 144, "isotropic Poisson's ratio": 0.403, "elastic constant C₁₁": 306, "elastic constant C₁₂": 220, "elastic constant C₄₄": 57.9}, "minus_measured": {"bulk modulus": -25, "isotropic shear modulus": -12.3, "isotropic Young's modulus": -25, "isotropic Poisson's ratio": 0.023, "elastic constant C₁₁": -43, "elastic constant C₁₂": -26, "elastic constant C₄₄": -19.1}, "vCPU_hours": 0.014, "longest_run": "Our DFT code, PBE relaxation in a fixed cell for the elastic constants (1 atom, 29×29×29 k-mesh, 1 step): 7 s on 4 vCPUs (AMD EPYC)"}, {"method": "PBEsol", "program": "our DFT code", "structure_from": "PBEsol", "calculation": "small strains", "values": {"bulk modulus": 288, "isotropic shear modulus": 63.0, "isotropic Young's modulus": 176, "isotropic Poisson's ratio": 0.398, "elastic constant C₁₁": 356, "elastic constant C₁₂": 254, "elastic constant C₄₄": 72.6}, "minus_measured": {"bulk modulus": 14, "isotropic shear modulus": -0.7, "isotropic Young's modulus": 7, "isotropic Poisson's ratio": 0.018, "elastic constant C₁₁": 7, "elastic constant C₁₂": 8, "elastic constant C₄₄": -4.4}, "vCPU_hours": 0.019, "longest_run": "Our DFT code, PBEsol relaxation in a fixed cell for the elastic constants (1 atom, 29×29×29 k-mesh, 1 step): 10 s on 4 vCPUs (Intel Xeon)"}, {"method": "PBEsol, Reuss's bound at 300 K, on the crystal relaxed again in that", "program": "Our DFT code; the learned potential PET-OMAD; the learned potential PET-MAD; the learned potential PET-OMat", "relaxed_again_from": "r²SCAN", "calculation": "quasi-harmonic phonons", "notes": ["Learned potentials only chose its wavevectors and screened its stability."], "values": {"bulk modulus": 275}, "details": {"bulk modulus": "and 285.9 at 0 K without vibrations"}, "minus_measured": {"bulk modulus": 1}, "vCPU_hours": 0.38, "longest_run": "Our DFT code, PBEsol single point (6 atoms, 288 k-points, 537 eV cutoff): 16 s on 4 vCPUs (Intel Xeon)"}, {"method": "revPBE", "program": "our DFT code", "structure_from": "revPBE", "calculation": "small strains", "values": {"bulk modulus": 236, "isotropic shear modulus": 48.3, "isotropic Young's modulus": 136, "isotropic Poisson's ratio": 0.404, "elastic constant C₁₁": 290, "elastic constant C₁₂": 208, "elastic constant C₄₄": 53.9}, "minus_measured": {"bulk modulus": -38, "isotropic shear modulus": -15.4, "isotropic Young's modulus": -33, "isotropic Poisson's ratio": 0.024, "elastic constant C₁₁": -59, "elastic constant C₁₂": -38, "elastic constant C₄₄": -23.1}, "vCPU_hours": 0.013, "longest_run": "Our DFT code, revPBE relaxation in a fixed cell for the elastic constants (1 atom, 29×29×29 k-mesh, 1 step): 6 s on 4 vCPUs (AMD EPYC)"}, {"method": "RPBE", "program": "our DFT code", "structure_from": "RPBE", "calculation": "small strains", "values": {"bulk modulus": 230, "isotropic shear modulus": 47.1, "isotropic Young's modulus": 132, "isotropic Poisson's ratio": 0.404, "elastic constant C₁₁": 284, "elastic constant C₁₂": 204, "elastic constant C₄₄": 52.4}, "minus_measured": {"bulk modulus": -44, "isotropic shear modulus": -16.6, "isotropic Young's modulus": -37, "isotropic Poisson's ratio": 0.024, "elastic constant C₁₁": -65, "elastic constant C₁₂": -42, "elastic constant C₄₄": -24.6}, "vCPU_hours": 0.016, "longest_run": "Our DFT code, RPBE relaxation in a fixed cell for the elastic constants (1 atom, 29×29×29 k-mesh, 1 step): 8 s on 4 vCPUs (AMD EPYC)"}], "GGAs with dispersion forces": [{"method": "BEEF-vdW", "program": "VASP 6.6.1", "structure_from": "BEEF-vdW", "calculation": "small strains", "magnetic_order_of_its_ground_state": "ferromagnetic, undecided", "values": {"bulk modulus": 217, "isotropic shear modulus": 47.2, "isotropic Young's modulus": 132, "isotropic Poisson's ratio": 0.399, "elastic constant C₁₁": 266, "elastic constant C₁₂": 193, "elastic constant C₄₄": 56.0}, "minus_measured": {"bulk modulus": -57, "isotropic shear modulus": -16.5, "isotropic Young's modulus": -37, "isotropic Poisson's ratio": 0.019, "elastic constant C₁₁": -83, "elastic constant C₁₂": -53, "elastic constant C₄₄": -21.0}}, {"method": "optB86b-vdW", "program": "VASP 6.6.1", "structure_from": "optB86b-vdW", "calculation": "small strains", "values": {"bulk modulus": 267, "isotropic shear modulus": 55.7, "isotropic Young's modulus": 156, "isotropic Poisson's ratio": 0.402, "elastic constant C₁₁": 327, "elastic constant C₁₂": 237, "elastic constant C₄₄": 64.3}, "minus_measured": {"bulk modulus": -7, "isotropic shear modulus": -8.0, "isotropic Young's modulus": -13, "isotropic Poisson's ratio": 0.022, "elastic constant C₁₁": -22, "elastic constant C₁₂": -9, "elastic constant C₄₄": -12.7}}, {"method": "optB88-vdW", "program": "VASP 6.6.1", "structure_from": "optB88-vdW", "calculation": "small strains", "values": {"bulk modulus": 246, "isotropic shear modulus": 46.8, "isotropic Young's modulus": 132, "isotropic Poisson's ratio": 0.411, "elastic constant C₁₁": 298, "elastic constant C₁₂": 220, "elastic constant C₄₄": 52.8}, "minus_measured": {"bulk modulus": -28, "isotropic shear modulus": -16.9, "isotropic Young's modulus": -37, "isotropic Poisson's ratio": 0.031, "elastic constant C₁₁": -51, "elastic constant C₁₂": -26, "elastic constant C₄₄": -24.2}}, {"method": "PBE+D3", "program": "our DFT code", "structure_from": "PBE+D3", "calculation": "small strains", "values": {"bulk modulus": 277, "isotropic shear modulus": 62.3, "isotropic Young's modulus": 174, "isotropic Poisson's ratio": 0.395, "elastic constant C₁₁": 343, "elastic constant C₁₂": 244, "elastic constant C₄₄": 72.7}, "minus_measured": {"bulk modulus": 3, "isotropic shear modulus": -1.4, "isotropic Young's modulus": 5, "isotropic Poisson's ratio": 0.015, "elastic constant C₁₁": -6, "elastic constant C₁₂": -2, "elastic constant C₄₄": -4.3}, "vCPU_hours": 0.017, "longest_run": "Our DFT code, PBE+D3 relaxation in a fixed cell for the elastic constants (1 atom, 29×29×29 k-mesh, 1 step): 9 s on 4 vCPUs (AMD EPYC)"}, {"method": "rev-vdW-DF2", "program": "VASP 6.6.1", "structure_from": "rev-vdW-DF2", "calculation": "small strains", "values": {"bulk modulus": 263, "isotropic shear modulus": 54.8, "isotropic Young's modulus": 154, "isotropic Poisson's ratio": 0.403, "elastic constant C₁₁": 323, "elastic constant C₁₂": 234, "elastic constant C₄₄": 63.1}, "minus_measured": {"bulk modulus": -11, "isotropic shear modulus": -8.9, "isotropic Young's modulus": -15, "isotropic Poisson's ratio": 0.023, "elastic constant C₁₁": -26, "elastic constant C₁₂": -12, "elastic constant C₄₄": -13.9}}, {"method": "revPBE+D3", "program": "our DFT code", "structure_from": "revPBE+D3", "calculation": "small strains", "values": {"bulk modulus": 290, "isotropic shear modulus": 69.5, "isotropic Young's modulus": 193, "isotropic Poisson's ratio": 0.389, "elastic constant C₁₁": 361, "elastic constant C₁₂": 254, "elastic constant C₄₄": 82.7}, "minus_measured": {"bulk modulus": 16, "isotropic shear modulus": 5.8, "isotropic Young's modulus": 24, "isotropic Poisson's ratio": 0.009, "elastic constant C₁₁": 12, "elastic constant C₁₂": 8, "elastic constant C₄₄": 5.7}, "vCPU_hours": 0.013, "longest_run": "Our DFT code, revPBE+D3 relaxation in a fixed cell for the elastic constants (1 atom, 29×29×29 k-mesh, 1 step): 6 s on 4 vCPUs (AMD EPYC)"}, {"method": "rVV10", "program": "VASP 6.6.1", "structure_from": "rVV10", "calculation": "small strains", "values": {"bulk modulus": 228, "isotropic shear modulus": 45.6, "isotropic Young's modulus": 128, "isotropic Poisson's ratio": 0.406, "elastic constant C₁₁": 278, "elastic constant C₁₂": 203, "elastic constant C₄₄": 52.0}, "minus_measured": {"bulk modulus": -46, "isotropic shear modulus": -18.1, "isotropic Young's modulus": -41, "isotropic Poisson's ratio": 0.026, "elastic constant C₁₁": -71, "elastic constant C₁₂": -43, "elastic constant C₄₄": -25.0}}, {"method": "vdW-DF-cx", "program": "VASP 6.6.1", "structure_from": "vdW-DF-cx", "calculation": "small strains", "values": {"bulk modulus": 282, "isotropic shear modulus": 60.9, "isotropic Young's modulus": 170, "isotropic Poisson's ratio": 0.399, "elastic constant C₁₁": 346, "elastic constant C₁₂": 250, "elastic constant C₄₄": 71.1}, "minus_measured": {"bulk modulus": 8, "isotropic shear modulus": -2.8, "isotropic Young's modulus": 1, "isotropic Poisson's ratio": 0.019, "elastic constant C₁₁": -3, "elastic constant C₁₂": 4, "elastic constant C₄₄": -5.9}}, {"method": "vdW-DF2", "program": "VASP 6.6.1", "structure_from": "vdW-DF2", "calculation": "small strains", "values": {"bulk modulus": 172, "isotropic shear modulus": 25.3, "isotropic Young's modulus": 72.4, "isotropic Poisson's ratio": 0.43, "elastic constant C₁₁": 202, "elastic constant C₁₂": 157, "elastic constant C₄₄": 27.1}, "minus_measured": {"bulk modulus": -102, "isotropic shear modulus": -38.4, "isotropic Young's modulus": -96.6, "isotropic Poisson's ratio": 0.05, "elastic constant C₁₁": -147, "elastic constant C₁₂": -89, "elastic constant C₄₄": -49.9}}, {"method": "vdW-DF3-opt2", "program": "VASP 6.6.1", "structure_from": "vdW-DF3-opt2", "calculation": "small strains", "values": {"bulk modulus": 267, "isotropic shear modulus": 55.6, "isotropic Young's modulus": 156, "isotropic Poisson's ratio": 0.402, "elastic constant C₁₁": 326, "elastic constant C₁₂": 237, "elastic constant C₄₄": 64.1}, "minus_measured": {"bulk modulus": -7, "isotropic shear modulus": -8.1, "isotropic Young's modulus": -13, "isotropic Poisson's ratio": 0.022, "elastic constant C₁₁": -23, "elastic constant C₁₂": -9, "elastic constant C₄₄": -12.9}}], "meta-GGAs": [{"method": "LAK", "program": "VASP 6.6.1", "structure_from": "LAK", "calculation": "small strains", "magnetic_order_of_its_ground_state": "ferromagnetic", "values": {"bulk modulus": 208, "isotropic shear modulus": 71.9, "isotropic Young's modulus": 193, "isotropic Poisson's ratio": 0.345, "elastic constant C₁₁": 285, "elastic constant C₁₂": 169, "elastic constant C₄₄": 82.8}, "minus_measured": {"bulk modulus": -66, "isotropic shear modulus": 8.2, "isotropic Young's modulus": 24, "isotropic Poisson's ratio": -0.035, "elastic constant C₁₁": -64, "elastic constant C₁₂": -77, "elastic constant C₄₄": 5.8}}, {"method": "MS2", "program": "VASP 6.6.1", "structure_from": "MS2", "calculation": "small strains", "values": {"bulk modulus": 297, "isotropic shear modulus": 59.3, "isotropic Young's modulus": 167, "isotropic Poisson's ratio": 0.406, "elastic constant C₁₁": 361, "elastic constant C₁₂": 265, "elastic constant C₄₄": 68.1}, "minus_measured": {"bulk modulus": 23, "isotropic shear modulus": -4.4, "isotropic Young's modulus": -2, "isotropic Poisson's ratio": 0.026, "elastic constant C₁₁": 12, "elastic constant C₁₂": 19, "elastic constant C₄₄": -8.9}}, {"method": "OFR2", "program": "VASP 6.6.1", "structure_from": "OFR2", "calculation": "small strains", "values": {"bulk modulus": 282, "isotropic shear modulus": 54.9, "isotropic Young's modulus": 155, "isotropic Poisson's ratio": 0.409, "elastic constant C₁₁": 343, "elastic constant C₁₂": 251, "elastic constant C₄₄": 61.3}, "minus_measured": {"bulk modulus": 8, "isotropic shear modulus": -8.8, "isotropic Young's modulus": -14, "isotropic Poisson's ratio": 0.029, "elastic constant C₁₁": -6, "elastic constant C₁₂": 5, "elastic constant C₄₄": -15.7}}, {"method": "revTPSS", "program": "VASP 6.6.1", "structure_from": "revTPSS", "calculation": "small strains", "values": {"bulk modulus": 291, "isotropic shear modulus": 64.9, "isotropic Young's modulus": 181, "isotropic Poisson's ratio": 0.396, "elastic constant C₁₁": 357, "elastic constant C₁₂": 258, "elastic constant C₄₄": 77.6}, "minus_measured": {"bulk modulus": 17, "isotropic shear modulus": 1.2, "isotropic Young's modulus": 12, "isotropic Poisson's ratio": 0.016, "elastic constant C₁₁": 8, "elastic constant C₁₂": 12, "elastic constant C₄₄": 0.6}}, {"method": "r²SCAN", "program": "our DFT code", "structure_from": "r²SCAN", "calculation": "small strains", "values": {"bulk modulus": 272, "isotropic shear modulus": 50.3, "isotropic Young's modulus": 142, "isotropic Poisson's ratio": 0.413, "elastic constant C₁₁": 331, "elastic constant C₁₂": 243, "elastic constant C₄₄": 55.0}, "minus_measured": {"bulk modulus": -2, "isotropic shear modulus": -13.4, "isotropic Young's modulus": -27, "isotropic Poisson's ratio": 0.033, "elastic constant C₁₁": -18, "elastic constant C₁₂": -3, "elastic constant C₄₄": -22.0}, "vCPU_hours": 0.12, "longest_run": "Our DFT code, r²SCAN relaxation in a fixed cell for the elastic constants (1 atom, 29×29×29 k-mesh, 1 step): 14 s on 16 vCPUs (AMD EPYC)"}, {"method": "r²SCAN", "program": "VASP 6.6.1", "structure_from": "r²SCAN", "calculation": "small strains", "values": {"bulk modulus": 271, "isotropic shear modulus": 49.9, "isotropic Young's modulus": 141, "isotropic Poisson's ratio": 0.413, "elastic constant C₁₁": 330, "elastic constant C₁₂": 242, "elastic constant C₄₄": 54.5}, "minus_measured": {"bulk modulus": -3, "isotropic shear modulus": -13.8, "isotropic Young's modulus": -28, "isotropic Poisson's ratio": 0.033, "elastic constant C₁₁": -19, "elastic constant C₁₂": -4, "elastic constant C₄₄": -22.5}}, {"method": "r²SCAN+D3", "program": "our DFT code", "structure_from": "r²SCAN+D3", "calculation": "small strains", "values": {"bulk modulus": 286, "isotropic shear modulus": 55.5, "isotropic Young's modulus": 156, "isotropic Poisson's ratio": 0.409, "elastic constant C₁₁": 348, "elastic constant C₁₂": 254, "elastic constant C₄₄": 62.1}, "minus_measured": {"bulk modulus": 12, "isotropic shear modulus": -8.2, "isotropic Young's modulus": -13, "isotropic Poisson's ratio": 0.029, "elastic constant C₁₁": -1, "elastic constant C₁₂": 8, "elastic constant C₄₄": -14.9}, "vCPU_hours": 0.12, "longest_run": "Our DFT code, r²SCAN+D3 relaxation in a fixed cell for the elastic constants (1 atom, 29×29×29 k-mesh, 1 step): 22 s on 16 vCPUs (Intel Xeon)"}, {"method": "r²SCAN+D4", "program": "our DFT code", "structure_from": "r²SCAN+D4", "calculation": "small strains", "values": {"bulk modulus": 281, "isotropic shear modulus": 53.3, "isotropic Young's modulus": 150, "isotropic Poisson's ratio": 0.411, "elastic constant C₁₁": 342, "elastic constant C₁₂": 250, "elastic constant C₄₄": 59.0}, "minus_measured": {"bulk modulus": 7, "isotropic shear modulus": -10.4, "isotropic Young's modulus": -19, "isotropic Poisson's ratio": 0.031, "elastic constant C₁₁": -7, "elastic constant C₁₂": 4, "elastic constant C₄₄": -18.0}, "vCPU_hours": 0.11, "longest_run": "Our DFT code, r²SCAN+D4 relaxation in a fixed cell for the elastic constants (1 atom, 29×29×29 k-mesh, 1 step): 14 s on 16 vCPUs (AMD EPYC)"}, {"method": "r²SCAN+rVV10", "program": "our DFT code", "structure_from": "r²SCAN+rVV10", "calculation": "small strains", "values": {"bulk modulus": 286, "isotropic shear modulus": 55.2, "isotropic Young's modulus": 156, "isotropic Poisson's ratio": 0.409, "elastic constant C₁₁": 348, "elastic constant C₁₂": 255, "elastic constant C₄₄": 61.6}, "minus_measured": {"bulk modulus": 12, "isotropic shear modulus": -8.5, "isotropic Young's modulus": -13, "isotropic Poisson's ratio": 0.029, "elastic constant C₁₁": -1, "elastic constant C₁₂": 9, "elastic constant C₄₄": -15.4}, "vCPU_hours": 0.11, "longest_run": "Our DFT code, r²SCAN+rVV10 relaxation in a fixed cell for the elastic constants (1 atom, 29×29×29 k-mesh, 1 step): 13 s on 16 vCPUs (Intel Xeon)"}, {"method": "r²SCAN, Reuss's bound at 300 K", "program": "Our DFT code; the learned potential PET-OMAD; the learned potential PET-MAD; the learned potential PET-OMat", "structure_from": "r²SCAN", "calculation": "quasi-harmonic phonons", "notes": ["Learned potentials only chose its wavevectors and screened its stability."], "values": {"bulk modulus": 258}, "details": {"bulk modulus": "and 270.2 at 0 K without vibrations"}, "minus_measured": {"bulk modulus": -16}, "vCPU_hours": 0.94, "longest_run": "Our DFT code, r²SCAN single point (6 atoms, 288 k-points): 54 s on 4 vCPUs (AMD EPYC)"}], "the RPA": [{"method": "RPA", "program": "VASP 6.6.1; our DFT code", "structure_from": "r²SCAN", "calculation": "the RPA on the bulk modulus", "uncertainty_of_the_calculation": {"bulk modulus": 16}, "values": {"bulk modulus": 265}, "minus_measured": {"bulk modulus": -9}}]}, "without_a_value": [{"methods": ["AFQMC on the volume, on r²SCAN in our DFT code"], "why": "Our set-up doesn't run it: As it's set up here, AFQMC walks closed shells at one k-point, so it takes only an insulator without moments, and this crystal isn't one."}, {"methods": ["small strains in HSE06, on HSE06 in our DFT code"], "why": "It ran, and gave no value of this that we count. Its report says: There are no reliable elastic constants in HSE06. A strained cell lies 0.9 meV per atom higher than it would if its stress were linear in the strain, so the stresses give no reliable elastic constants. That can happen where a strain lets an open shell's orbitals or spins settle into another state, or where the crystal is near an instability."}, {"methods": ["small strains in HSE06, on HSE06+D3 in our DFT code"], "why": "It ran, and gave no value of this that we count. Its report says: There are no reliable elastic constants in HSE06+D3. A strained cell lies 1.5 meV per atom higher than it would if its stress were linear in the strain, so the stresses give no reliable elastic constants. That can happen where a strain lets an open shell's orbitals or spins settle into another state, or where the crystal is near an instability."}, {"methods": ["small strains in a hybrid, on HSEsol in our DFT code"], "why": "It ran, and gave no value of this that we count. Its report says: There are no reliable elastic constants in HSEsol. A strained cell lies 1.4 meV per atom higher than it would if its stress were linear in the strain, so the stresses give no reliable elastic constants. That can happen where a strain lets an open shell's orbitals or spins settle into another state, or where the crystal is near an instability."}, {"methods": ["small strains in a hybrid, on PBE0 in our DFT code"], "why": "It ran, and gave no value of this that we count. Its report says: There are no reliable elastic constants in PBE0. A strained cell lies 1.3 meV per atom higher than it would if its stress were linear in the strain, so the stresses give no reliable elastic constants. That can happen where a strain lets an open shell's orbitals or spins settle into another state, or where the crystal is near an instability."}, {"methods": ["small strains in a hybrid, on B3LYP in our DFT code"], "why": "It ran, and gave no value of this that we count. Its report says: There are no reliable elastic constants in B3LYP. A cell's moments in r²SCAN differ between the two k-meshes, so it can't correct for the coarse k-mesh."}, {"methods": ["small strains in a hybrid, on r²SCANh in our DFT code"], "why": "It ran, and gave no value of this that we count. Its report says: There are no reliable elastic constants in r²SCANh. A strained cell lies 1.6 meV per atom higher than it would if its stress were linear in the strain, so the stresses give no reliable elastic constants. That can happen where a strain lets an open shell's orbitals or spins settle into another state, or where the crystal is near an instability."}, {"methods": ["small strains in a hybrid, on r²SCAN0 in our DFT code"], "why": "Our set-up doesn't run it: It has no ground state to start from. The electrons lost their state as the crystal relaxed in r²SCAN0."}, {"methods": ["small strains, on SCAN in VASP"], "why": "It ran, and gave no value of this that we count. Its report says: Stiffness: no reliable result. A strained cell lies 0.9 meV per atom lower than it would if its stress were linear in the strain, so the stresses give no reliable elastic constants. That can happen where a strain lets an open shell's orbitals or spins settle into another state, or where the crystal is near an instability."}]}